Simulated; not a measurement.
{"formula": "PdSn2", "space_group": "I4_1/acd", "property": "cell", "units": {"volume": "Å³ per atom", "a": "Å", "c": "Å"}, "notes": ["The measured volume is a single paper's, mostly at room temperature, and other papers' can differ from it by 1 or 2%.", "A calculated cell leaves out zero-point and thermal expansion, unless its method names them.", "The starting structure is a measured one from the Crystallography Open Database, with 24 atoms in the primitive cell.", "A method without structure_from relaxed the crystal itself. Its time sums all of its runs on this crystal, with any search of magnetic orders. A method with structure_from starts from that ground state, whose runs its time leaves out, and so does one with relaxed_again_from, which then relaxes the crystal by its own method. Runs on elements and free atoms, which many crystals share, are mostly left out too. Machines differ, so like runs' times can differ severalfold. K-points are counted before symmetry."], "measured": [{"quantity": "volume", "value": 21.38, "conditions": "at an unlisted temperature", "source": "Solid State Sciences 6, 147, 2004; COD 1536200"}, {"quantity": "a", "value": 6.491, "conditions": "at an unlisted temperature", "source": "Solid State Sciences 6, 147, 2004; COD 1536200"}, {"quantity": "c", "value": 24.353, "conditions": "at an unlisted temperature", "source": "Solid State Sciences 6, 147, 2004; COD 1536200"}], "calculated": {"learned potentials": [{"method": "MACE-MPA-0 (a learned potential that was trained on PBE), at its own relaxed structure and not DFT's", "program": "UPET 0.3.1; MACE 0.3.16; ASE 3.30", "calculation": "a look by learned potentials", "values": {"volume": 22.31}, "minus_measured": {"volume": 0.93}, "vCPU_hours": 0.37, "longest_run": "The learned potentials MACE-MPA-0, PET-MAD, PET-OMat and PET-OMATPES, relaxation in each (32 atoms): 55 s on 4 vCPUs (AMD EPYC)", "time_is_shared_with": ["PET-MAD", "PET-OMATPES", "PET-OMat"]}, {"method": "PET-MAD (a learned potential that was trained on r²SCAN), at its own relaxed structure and not DFT's", "program": "UPET 0.3.1; MACE 0.3.16; ASE 3.30", "calculation": "a look by learned potentials", "values": {"volume": 22.01}, "minus_measured": {"volume": 0.63}, "vCPU_hours": 0.37, "longest_run": "The learned potentials MACE-MPA-0, PET-MAD, PET-OMat and PET-OMATPES, relaxation in each (32 atoms): 55 s on 4 vCPUs (AMD EPYC)", "time_is_shared_with": ["PET-OMATPES", "PET-OMat", "MACE-MPA-0"]}, {"method": "PET-OMat (a learned potential that was trained on PBE), at its own relaxed structure and not DFT's", "program": "UPET 0.3.1; MACE 0.3.16; ASE 3.30", "calculation": "a look by learned potentials", "values": {"volume": 22.49}, "minus_measured": {"volume": 1.11}, "vCPU_hours": 0.37, "longest_run": "The learned potentials MACE-MPA-0, PET-MAD, PET-OMat and PET-OMATPES, relaxation in each (32 atoms): 55 s on 4 vCPUs (AMD EPYC)", "time_is_shared_with": ["PET-MAD", "PET-OMATPES", "MACE-MPA-0"]}, {"method": "PET-OMATPES (a learned potential that was trained on r²SCAN), at its own relaxed structure and not DFT's", "program": "UPET 0.3.1; MACE 0.3.16; ASE 3.30", "calculation": "a look by learned potentials", "values": {"volume": 21.89}, "minus_measured": {"volume": 0.51}, "vCPU_hours": 0.37, "longest_run": "The learned potentials MACE-MPA-0, PET-MAD, PET-OMat and PET-OMATPES, relaxation in each (32 atoms): 55 s on 4 vCPUs (AMD EPYC)", "time_is_shared_with": ["PET-MAD", "PET-OMat", "MACE-MPA-0"]}], "the local density approximation": [{"method": "LDA", "program": "our DFT code", "values": {"volume": 20.82, "a": 6.43, "c": 24.179}, "minus_measured": {"volume": -0.56, "a": -0.061, "c": -0.174}, "volume_above_measured_percent": -2.6, "vCPU_hours": 0.32, "longest_run": "Our DFT code, LDA single point (24 atoms, 25 k-points, spin-polarised): 28 s on 4 vCPUs (AMD EPYC)"}], "GGAs": [{"method": "AM05", "program": "VASP 6.6.1", "values": {"volume": 21.35, "a": 6.485, "c": 24.364}, "minus_measured": {"volume": -0.03, "a": -0.006, "c": 0.011}, "volume_above_measured_percent": -0.1}, {"method": "BLYP", "program": "our DFT code", "values": {"volume": 24.33, "a": 6.747, "c": 25.656}, "minus_measured": {"volume": 2.95, "a": 0.256, "c": 1.303}, "volume_above_measured_percent": 13.8, "vCPU_hours": 0.54, "longest_run": "Our DFT code, BLYP single point (24 atoms, 25 k-points, spin-polarised): 35 s on 4 vCPUs (AMD EPYC)"}, {"method": "PBE", "program": "VASP 6.6.1", "values": {"volume": 22.53, "a": 6.593, "c": 24.873}, "minus_measured": {"volume": 1.15, "a": 0.102, "c": 0.52}, "volume_above_measured_percent": 5.4}, {"method": "PBE", "program": "our DFT code", "values": {"volume": 22.49, "a": 6.593, "c": 24.833}, "minus_measured": {"volume": 1.11, "a": 0.102, "c": 0.48}, "volume_above_measured_percent": 5.2, "vCPU_hours": 0.37, "longest_run": "Our DFT code, PBE single point (24 atoms, 25 k-points, spin-polarised): 34 s on 4 vCPUs (AMD EPYC)"}, {"method": "PBEsol", "program": "our DFT code", "values": {"volume": 21.39, "a": 6.488, "c": 24.388}, "minus_measured": {"volume": 0.01, "a": -0.003, "c": 0.035}, "volume_above_measured_percent": 0.0, "vCPU_hours": 0.41, "longest_run": "Our DFT code, PBEsol single point with band energies (24 atoms, 100 k-points, bands at 58 k-points): 34 s on 16 vCPUs (AMD EPYC)"}, {"method": "PBEsol", "program": "VASP 6.6.1", "values": {"volume": 21.4, "a": 6.488, "c": 24.401}, "minus_measured": {"volume": 0.02, "a": -0.003, "c": 0.048}, "volume_above_measured_percent": 0.1}, {"method": "revPBE", "program": "our DFT code", "values": {"volume": 22.93, "a": 6.635, "c": 25.003}, "minus_measured": {"volume": 1.55, "a": 0.144, "c": 0.65}, "volume_above_measured_percent": 7.3, "vCPU_hours": 0.38, "longest_run": "Our DFT code, revPBE single point (24 atoms, 25 k-points, spin-polarised): 37 s on 4 vCPUs (AMD EPYC)"}, {"method": "RPBE", "program": "our DFT code", "values": {"volume": 23.12, "a": 6.652, "c": 25.072}, "minus_measured": {"volume": 1.74, "a": 0.161, "c": 0.719}, "volume_above_measured_percent": 8.1, "vCPU_hours": 0.38, "longest_run": "Our DFT code, RPBE single point (24 atoms, 64 k-points, spin-polarised, light settings): 32 s on 4 vCPUs (AMD EPYC)"}], "GGAs with dispersion forces": [{"method": "BEEF-vdW", "program": "VASP 6.6.1", "values": {"volume": 23.18, "a": 6.655, "c": 25.119}, "minus_measured": {"volume": 1.8, "a": 0.164, "c": 0.766}, "volume_above_measured_percent": 8.4}, {"method": "optB86b-vdW", "program": "VASP 6.6.1", "values": {"volume": 21.97, "a": 6.543, "c": 24.637}, "minus_measured": {"volume": 0.59, "a": 0.052, "c": 0.284}, "volume_above_measured_percent": 2.8}, {"method": "optB88-vdW", "program": "VASP 6.6.1", "values": {"volume": 22.56, "a": 6.594, "c": 24.901}, "minus_measured": {"volume": 1.18, "a": 0.103, "c": 0.548}, "volume_above_measured_percent": 5.5}, {"method": "PBE+D3", "program": "our DFT code", "values": {"volume": 21.6, "a": 6.511, "c": 24.459}, "minus_measured": {"volume": 0.22, "a": 0.02, "c": 0.106}, "volume_above_measured_percent": 1.1, "vCPU_hours": 0.38, "longest_run": "Our DFT code, PBE+D3 single point (24 atoms, 25 k-points, spin-polarised): 35 s on 4 vCPUs (AMD EPYC)"}, {"method": "rev-vdW-DF2", "program": "VASP 6.6.1", "values": {"volume": 22.11, "a": 6.554, "c": 24.701}, "minus_measured": {"volume": 0.73, "a": 0.063, "c": 0.348}, "volume_above_measured_percent": 3.4}, {"method": "revPBE+D3", "program": "our DFT code", "values": {"volume": 21.24, "a": 6.479, "c": 24.291}, "minus_measured": {"volume": -0.14, "a": -0.012, "c": -0.062}, "volume_above_measured_percent": -0.6, "vCPU_hours": 0.37, "longest_run": "Our DFT code, revPBE+D3 single point (24 atoms, 25 k-points, spin-polarised): 36 s on 4 vCPUs (AMD EPYC)"}, {"method": "rVV10", "program": "VASP 6.6.1", "values": {"volume": 23.23, "a": 6.658, "c": 25.157}, "minus_measured": {"volume": 1.85, "a": 0.167, "c": 0.804}, "volume_above_measured_percent": 8.7}, {"method": "vdW-DF-cx", "program": "VASP 6.6.1", "values": {"volume": 21.57, "a": 6.507, "c": 24.455}, "minus_measured": {"volume": 0.19, "a": 0.016, "c": 0.102}, "volume_above_measured_percent": 0.9}, {"method": "vdW-DF2", "program": "VASP 6.6.1", "values": {"volume": 25.48, "a": 6.86, "c": 25.981}, "minus_measured": {"volume": 4.1, "a": 0.369, "c": 1.628}, "volume_above_measured_percent": 19.2}, {"method": "vdW-DF3-opt2", "program": "VASP 6.6.1", "values": {"volume": 22.02, "a": 6.546, "c": 24.666}, "minus_measured": {"volume": 0.64, "a": 0.055, "c": 0.313}, "volume_above_measured_percent": 3.0}], "meta-GGAs": [{"method": "LAK", "program": "VASP 6.6.1", "values": {"volume": 23.51, "a": 6.7, "c": 25.134}, "minus_measured": {"volume": 2.13, "a": 0.209, "c": 0.781}, "volume_above_measured_percent": 10.0}, {"method": "MS2", "program": "VASP 6.6.1", "values": {"volume": 21.36, "a": 6.487, "c": 24.36}, "minus_measured": {"volume": -0.02, "a": -0.004, "c": 0.007}, "volume_above_measured_percent": -0.1}, {"method": "OFR2", "program": "VASP 6.6.1", "values": {"volume": 21.46, "a": 6.492, "c": 24.441}, "minus_measured": {"volume": 0.08, "a": 0.001, "c": 0.088}, "volume_above_measured_percent": 0.4}, {"method": "r²SCAN", "program": "our DFT code", "values": {"volume": 21.83, "a": 6.531, "c": 24.566}, "minus_measured": {"volume": 0.45, "a": 0.04, "c": 0.213}, "volume_above_measured_percent": 2.1, "vCPU_hours": 0.51, "longest_run": "Our DFT code, r²SCAN single point (24 atoms, 25 k-points, spin-polarised): 34 s on 4 vCPUs (Intel Xeon)"}, {"method": "r²SCAN", "program": "VASP 6.6.1", "values": {"volume": 21.91, "a": 6.542, "c": 24.58}, "minus_measured": {"volume": 0.53, "a": 0.051, "c": 0.227}, "volume_above_measured_percent": 2.5}, {"method": "r²SCAN", "program": "ABINIT 10.8.3", "values": {"volume": 21.97, "a": 6.548, "c": 24.597}, "minus_measured": {"volume": 0.59, "a": 0.057, "c": 0.244}, "volume_above_measured_percent": 2.8}, {"method": "r²SCAN+D3", "program": "our DFT code", "values": {"volume": 21.45, "a": 6.495, "c": 24.401}, "minus_measured": {"volume": 0.07, "a": 0.004, "c": 0.048}, "volume_above_measured_percent": 0.3, "vCPU_hours": 0.48, "longest_run": "Our DFT code, r²SCAN+D3 single point (24 atoms, 25 k-points, spin-polarised): 43 s on 4 vCPUs (AMD EPYC)"}, {"method": "r²SCAN+D4", "program": "our DFT code", "values": {"volume": 21.59, "a": 6.508, "c": 24.471}, "minus_measured": {"volume": 0.21, "a": 0.017, "c": 0.118}, "volume_above_measured_percent": 1.0, "vCPU_hours": 0.37, "longest_run": "Our DFT code, r²SCAN+D4 single point (24 atoms, 25 k-points, spin-polarised): 36 s on 4 vCPUs (AMD EPYC)"}, {"method": "r²SCAN+rVV10", "program": "our DFT code", "values": {"volume": 21.52, "a": 6.503, "c": 24.427}, "minus_measured": {"volume": 0.14, "a": 0.012, "c": 0.074}, "volume_above_measured_percent": 0.7, "vCPU_hours": 0.4, "H100_GPU_hours": 0.0011, "longest_run": "Our DFT code, r²SCAN+rVV10 single point with density of states (24 atoms, 75 k-points, 600-point k-mesh for the density of states): 1.7 min on 4 vCPUs (Intel Xeon Platinum 8488C)"}], "hybrid functionals": [{"method": "B3LYP", "program": "our DFT code", "values": {"volume": 23.15, "a": 6.683, "c": 24.881}, "minus_measured": {"volume": 1.77, "a": 0.192, "c": 0.528}, "volume_above_measured_percent": 8.3, "vCPU_hours": 12, "longest_run": "Our DFT code, B3LYP relaxation (24 atoms, 25 k-points, 6 steps): 9.0 min on 32 vCPUs (AMD EPYC)"}, {"method": "HSE06", "program": "our DFT code", "values": {"volume": 21.68, "a": 6.55, "c": 24.258}, "minus_measured": {"volume": 0.3, "a": 0.059, "c": -0.095}, "volume_above_measured_percent": 1.4, "vCPU_hours": 9.0, "longest_run": "Our DFT code, HSE06 relaxation (24 atoms, 25 k-points, 5 steps): 6.5 min on 32 vCPUs (Intel Xeon)"}, {"method": "HSE06", "program": "VASP 6.6.1", "values": {"volume": 21.71, "a": 6.5, "c": 24.665}, "minus_measured": {"volume": 0.33, "a": 0.009, "c": 0.312}, "volume_above_measured_percent": 1.6}, {"method": "HSE06+D3", "program": "our DFT code", "values": {"volume": 20.56, "a": 6.446, "c": 23.754}, "minus_measured": {"volume": -0.82, "a": -0.045, "c": -0.599}, "volume_above_measured_percent": -3.8, "vCPU_hours": 8.8, "H100_GPU_hours": 0.0011, "longest_run": "Our DFT code, HSE06+D3 relaxation (24 atoms, 25 k-points, 6 steps): 6.6 min on 32 vCPUs (AMD EPYC)"}, {"method": "HSEsol", "program": "our DFT code", "values": {"volume": 21.01, "a": 6.484, "c": 23.98}, "minus_measured": {"volume": -0.37, "a": -0.007, "c": -0.373}, "volume_above_measured_percent": -1.7, "vCPU_hours": 18, "longest_run": "Our DFT code, HSEsol relaxation (24 atoms, 25 k-points, 7 steps): 18 min on 32 vCPUs (Intel Xeon)"}, {"method": "PBE0", "program": "our DFT code", "values": {"volume": 21.66, "a": 6.546, "c": 24.266}, "minus_measured": {"volume": 0.28, "a": 0.055, "c": -0.087}, "volume_above_measured_percent": 1.3, "vCPU_hours": 20, "longest_run": "Our DFT code, PBE0 single point (24 atoms, 25 k-points, spin-polarised): 17 min on 32 vCPUs (Intel Xeon)"}, {"method": "r²SCAN0", "program": "our DFT code", "values": {"volume": 21.35, "a": 6.514, "c": 24.147}, "minus_measured": {"volume": -0.03, "a": 0.023, "c": -0.206}, "volume_above_measured_percent": -0.1, "vCPU_hours": 13, "longest_run": "Our DFT code, r²SCAN0 single point (24 atoms, 25 k-points, spin-polarised): 7.5 min on 32 vCPUs (Intel Xeon)"}, {"method": "r²SCANh", "program": "our DFT code", "values": {"volume": 21.6, "a": 6.543, "c": 24.22}, "minus_measured": {"volume": 0.22, "a": 0.052, "c": -0.133}, "volume_above_measured_percent": 1.1, "vCPU_hours": 8.5, "longest_run": "Our DFT code, r²SCANh relaxation (24 atoms, 25 k-points, 5 steps): 7.0 min on 32 vCPUs (Intel Xeon)"}]}, "without_a_value": [{"methods": ["SCAN in VASP"], "why": "It gave no result. It was stopped before it finished."}, {"methods": ["revTPSS in VASP"], "why": "Our set-up doesn't run it."}, {"methods": ["r²SCAN-L in VASP"], "why": "Our set-up doesn't run it."}]}